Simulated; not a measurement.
{"formula": "CaMg2", "space_group": "P6_3/mmc", "property": "cell", "units": {"volume": "Å³ per atom", "a": "Å", "c": "Å"}, "notes": ["The measured volume is a single paper's, mostly at room temperature, and other papers' can differ from it by 1 or 2%.", "A calculated cell leaves out zero-point and thermal expansion, unless its method names them.", "The starting structure is a measured one from the Crystallography Open Database, with 12 atoms in the primitive cell.", "A method without structure_from relaxed the crystal itself. Its time sums all of its runs on this crystal, with any search of magnetic orders. A method with structure_from starts from that ground state, whose runs its time leaves out, and so does one with relaxed_again_from, which then relaxes the crystal by its own method. Runs on elements and free atoms, which many crystals share, are mostly left out too. Machines differ, so like runs' times can differ severalfold. K-points are counted before symmetry."], "measured": [{"quantity": "volume", "value": 28.73, "conditions": "at an unlisted temperature", "source": "Amerioun et al., Inorganic Chemistry, 2003; COD 4313238"}, {"quantity": "a", "value": 6.261, "conditions": "at an unlisted temperature", "source": "Amerioun et al., Inorganic Chemistry, 2003; COD 4313238"}, {"quantity": "c", "value": 10.157, "conditions": "at an unlisted temperature", "source": "Amerioun et al., Inorganic Chemistry, 2003; COD 4313238"}], "calculated": {"learned potentials": [{"method": "MACE-MPA-0 (a learned potential that was trained on PBE), at its own relaxed structure and not DFT's", "program": "UPET 0.3.1; MACE 0.3.16; ASE 3.30", "calculation": "a look by learned potentials", "values": {"volume": 28.38}, "minus_measured": {"volume": -0.35}, "vCPU_hours": 0.69, "longest_run": "The learned potentials MACE-MPA-0, PET-MAD, PET-OMat and PET-OMATPES, relaxation in each (1 atom): 37 s on 4 vCPUs (AMD EPYC)", "time_is_shared_with": ["PET-MAD", "PET-OMATPES", "PET-OMat"]}, {"method": "PET-MAD (a learned potential that was trained on r²SCAN), at its own relaxed structure and not DFT's", "program": "UPET 0.3.1; MACE 0.3.16; ASE 3.30", "calculation": "a look by learned potentials", "values": {"volume": 28.72}, "minus_measured": {"volume": -0.01}, "vCPU_hours": 0.69, "longest_run": "The learned potentials MACE-MPA-0, PET-MAD, PET-OMat and PET-OMATPES, relaxation in each (1 atom): 37 s on 4 vCPUs (AMD EPYC)", "time_is_shared_with": ["PET-OMATPES", "PET-OMat", "MACE-MPA-0"]}, {"method": "PET-OMat (a learned potential that was trained on PBE), at its own relaxed structure and not DFT's", "program": "UPET 0.3.1; MACE 0.3.16; ASE 3.30", "calculation": "a look by learned potentials", "values": {"volume": 28.22}, "minus_measured": {"volume": -0.51}, "vCPU_hours": 0.69, "longest_run": "The learned potentials MACE-MPA-0, PET-MAD, PET-OMat and PET-OMATPES, relaxation in each (1 atom): 37 s on 4 vCPUs (AMD EPYC)", "time_is_shared_with": ["PET-MAD", "PET-OMATPES", "MACE-MPA-0"]}, {"method": "PET-OMATPES (a learned potential that was trained on r²SCAN), at its own relaxed structure and not DFT's", "program": "UPET 0.3.1; MACE 0.3.16; ASE 3.30", "calculation": "a look by learned potentials", "values": {"volume": 28.21}, "minus_measured": {"volume": -0.52}, "vCPU_hours": 0.69, "longest_run": "The learned potentials MACE-MPA-0, PET-MAD, PET-OMat and PET-OMATPES, relaxation in each (1 atom): 37 s on 4 vCPUs (AMD EPYC)", "time_is_shared_with": ["PET-MAD", "PET-OMat", "MACE-MPA-0"]}], "the local density approximation": [{"method": "LDA", "program": "our DFT code", "values": {"volume": 26.35, "a": 6.091, "c": 9.843}, "minus_measured": {"volume": -2.38, "a": -0.17, "c": -0.314}, "volume_above_measured_percent": -8.3, "vCPU_hours": 0.21, "longest_run": "Our DFT code, LDA single point (12 atoms, 144 k-points, spin-polarised, light settings): 15 s on 4 vCPUs (AMD EPYC)"}], "GGAs": [{"method": "AM05", "program": "VASP 6.6.1", "values": {"volume": 27.78, "a": 6.211, "c": 9.978}, "minus_measured": {"volume": -0.95, "a": -0.05, "c": -0.179}, "volume_above_measured_percent": -3.3}, {"method": "BLYP", "program": "our DFT code", "values": {"volume": 28.73, "a": 6.27, "c": 10.125}, "minus_measured": {"volume": 0.0, "a": 0.009, "c": -0.032}, "volume_above_measured_percent": 0.0, "vCPU_hours": 0.25, "longest_run": "Our DFT code, BLYP single point (12 atoms, 144 k-points, spin-polarised, light settings): 13 s on 4 vCPUs (AMD EPYC)"}, {"method": "PBE", "program": "VASP 6.6.1", "values": {"volume": 28.27, "a": 6.248, "c": 10.035}, "minus_measured": {"volume": -0.46, "a": -0.013, "c": -0.122}, "volume_above_measured_percent": -1.6}, {"method": "PBE", "program": "our DFT code", "values": {"volume": 28.31, "a": 6.237, "c": 10.084}, "minus_measured": {"volume": -0.42, "a": -0.024, "c": -0.073}, "volume_above_measured_percent": -1.5, "vCPU_hours": 0.25, "longest_run": "Our DFT code, PBE single point (12 atoms, 144 k-points, spin-polarised, light settings): 15 s on 4 vCPUs (AMD EPYC)"}, {"method": "PBEsol", "program": "our DFT code", "values": {"volume": 27.61, "a": 6.185, "c": 10}, "minus_measured": {"volume": -1.12, "a": -0.076, "c": -0.157}, "volume_above_measured_percent": -3.9, "vCPU_hours": 0.33, "longest_run": "Our DFT code, PBEsol single point (24 atoms, 72 k-points, spin-polarised, light settings): 29 s on 16 vCPUs (Intel Xeon)"}, {"method": "PBEsol", "program": "VASP 6.6.1", "values": {"volume": 27.56, "a": 6.196, "c": 9.95}, "minus_measured": {"volume": -1.17, "a": -0.065, "c": -0.207}, "volume_above_measured_percent": -4.1}, {"method": "revPBE", "program": "our DFT code", "values": {"volume": 29.2, "a": 6.301, "c": 10.19}, "minus_measured": {"volume": 0.47, "a": 0.04, "c": 0.033}, "volume_above_measured_percent": 1.6, "vCPU_hours": 0.25, "longest_run": "Our DFT code, revPBE relaxation (12 atoms, 144 k-points, 5 steps): 14 s on 4 vCPUs (AMD EPYC)"}, {"method": "RPBE", "program": "our DFT code", "values": {"volume": 29.42, "a": 6.317, "c": 10.217}, "minus_measured": {"volume": 0.69, "a": 0.056, "c": 0.06}, "volume_above_measured_percent": 2.4, "vCPU_hours": 0.27, "longest_run": "Our DFT code, RPBE single point (12 atoms, 144 k-points, spin-polarised, light settings): 17 s on 4 vCPUs (AMD EPYC)"}], "GGAs with dispersion forces": [{"method": "BEEF-vdW", "program": "VASP 6.6.1", "values": {"volume": 28.61, "a": 6.274, "c": 10.07}, "minus_measured": {"volume": -0.12, "a": 0.013, "c": -0.087}, "volume_above_measured_percent": -0.4}, {"method": "optB86b-vdW", "program": "VASP 6.6.1", "values": {"volume": 27.73, "a": 6.209, "c": 9.97}, "minus_measured": {"volume": -1.0, "a": -0.052, "c": -0.187}, "volume_above_measured_percent": -3.5}, {"method": "optB88-vdW", "program": "VASP 6.6.1", "values": {"volume": 27.72, "a": 6.205, "c": 9.977}, "minus_measured": {"volume": -1.01, "a": -0.056, "c": -0.18}, "volume_above_measured_percent": -3.5}, {"method": "PBE+D3", "program": "our DFT code", "values": {"volume": 26.96, "a": 6.136, "c": 9.922}, "minus_measured": {"volume": -1.77, "a": -0.125, "c": -0.235}, "volume_above_measured_percent": -6.2, "vCPU_hours": 0.26, "longest_run": "Our DFT code, PBE+D3 single point (12 atoms, 144 k-points, spin-polarised, light settings): 17 s on 4 vCPUs (AMD EPYC)"}, {"method": "rev-vdW-DF2", "program": "VASP 6.6.1", "values": {"volume": 27.78, "a": 6.217, "c": 9.957}, "minus_measured": {"volume": -0.95, "a": -0.044, "c": -0.2}, "volume_above_measured_percent": -3.3}, {"method": "revPBE+D3", "program": "our DFT code", "values": {"volume": 26.65, "a": 6.112, "c": 9.886}, "minus_measured": {"volume": -2.08, "a": -0.149, "c": -0.271}, "volume_above_measured_percent": -7.2, "vCPU_hours": 0.29, "longest_run": "Our DFT code, revPBE+D3 single point (24 atoms, 72 k-points, spin-polarised, light settings): 16 s on 16 vCPUs (AMD EPYC)"}, {"method": "rVV10", "program": "VASP 6.6.1", "values": {"volume": 27.62, "a": 6.2, "c": 9.955}, "minus_measured": {"volume": -1.11, "a": -0.061, "c": -0.202}, "volume_above_measured_percent": -3.9}, {"method": "vdW-DF-cx", "program": "VASP 6.6.1", "values": {"volume": 27.98, "a": 6.226, "c": 10.002}, "minus_measured": {"volume": -0.75, "a": -0.035, "c": -0.155}, "volume_above_measured_percent": -2.6}, {"method": "vdW-DF2", "program": "VASP 6.6.1", "values": {"volume": 28.21, "a": 6.244, "c": 10.025}, "minus_measured": {"volume": -0.52, "a": -0.017, "c": -0.132}, "volume_above_measured_percent": -1.8}, {"method": "vdW-DF3-opt2", "program": "VASP 6.6.1", "values": {"volume": 27.59, "a": 6.203, "c": 9.936}, "minus_measured": {"volume": -1.14, "a": -0.058, "c": -0.221}, "volume_above_measured_percent": -4.0}], "meta-GGAs": [{"method": "LAK", "program": "VASP 6.6.1", "values": {"volume": 28.05, "a": 6.23, "c": 10.014}, "minus_measured": {"volume": -0.68, "a": -0.031, "c": -0.143}, "volume_above_measured_percent": -2.4}, {"method": "MS2", "program": "VASP 6.6.1", "values": {"volume": 28.07, "a": 6.236, "c": 10}, "minus_measured": {"volume": -0.66, "a": -0.025, "c": -0.157}, "volume_above_measured_percent": -2.3}, {"method": "OFR2", "program": "VASP 6.6.1", "values": {"volume": 27.43, "a": 6.183, "c": 9.941}, "minus_measured": {"volume": -1.3, "a": -0.078, "c": -0.216}, "volume_above_measured_percent": -4.6}, {"method": "revTPSS", "program": "VASP 6.6.1", "values": {"volume": 28.0, "a": 6.228, "c": 10.002}, "minus_measured": {"volume": -0.73, "a": -0.033, "c": -0.155}, "volume_above_measured_percent": -2.6}, {"method": "r²SCAN", "program": "our DFT code", "values": {"volume": 28.26, "a": 6.232, "c": 10.083}, "minus_measured": {"volume": -0.47, "a": -0.029, "c": -0.074}, "volume_above_measured_percent": -1.6, "vCPU_hours": 0.39, "longest_run": "Our DFT code, r²SCAN single point (12 atoms, 144 k-points, spin-polarised, light settings): 22 s on 4 vCPUs (AMD EPYC)"}, {"method": "r²SCAN", "program": "VASP 6.6.1", "values": {"volume": 28.1, "a": 6.234, "c": 10.02}, "minus_measured": {"volume": -0.63, "a": -0.027, "c": -0.137}, "volume_above_measured_percent": -2.2}, {"method": "r²SCAN", "program": "ABINIT 10.8.3", "values": {"volume": 28.28, "a": 6.247, "c": 10.04}, "minus_measured": {"volume": -0.45, "a": -0.014, "c": -0.117}, "volume_above_measured_percent": -1.6}, {"method": "r²SCAN+D3", "program": "our DFT code", "values": {"volume": 27.61, "a": 6.184, "c": 10.006}, "minus_measured": {"volume": -1.12, "a": -0.077, "c": -0.151}, "volume_above_measured_percent": -3.9, "vCPU_hours": 0.42, "longest_run": "Our DFT code, r²SCAN+D3 single point (12 atoms, 144 k-points, spin-polarised, light settings): 25 s on 4 vCPUs (AMD EPYC)"}, {"method": "r²SCAN+D4", "program": "our DFT code", "values": {"volume": 28.31, "a": 6.235, "c": 10.089}, "minus_measured": {"volume": -0.42, "a": -0.026, "c": -0.068}, "volume_above_measured_percent": -1.5, "vCPU_hours": 0.37, "longest_run": "Our DFT code, r²SCAN+D4 single point (12 atoms, 144 k-points, spin-polarised, light settings): 22 s on 4 vCPUs (AMD EPYC)"}, {"method": "r²SCAN+rVV10", "program": "our DFT code", "values": {"volume": 28.07, "a": 6.218, "c": 10.06}, "minus_measured": {"volume": -0.66, "a": -0.043, "c": -0.097}, "volume_above_measured_percent": -2.3, "vCPU_hours": 0.35, "longest_run": "Our DFT code, r²SCAN+rVV10 single point (12 atoms, 144 k-points, spin-polarised, light settings): 24 s on 4 vCPUs (AMD EPYC)"}, {"method": "r²SCAN-L", "program": "VASP 6.6.1", "values": {"volume": 27.32, "a": 6.174, "c": 9.932}, "minus_measured": {"volume": -1.41, "a": -0.087, "c": -0.225}, "volume_above_measured_percent": -4.9}, {"method": "SCAN", "program": "VASP 6.6.1", "values": {"volume": 27.96, "a": 6.227, "c": 9.992}, "minus_measured": {"volume": -0.77, "a": -0.034, "c": -0.165}, "volume_above_measured_percent": -2.7}], "hybrid functionals": [{"method": "B3LYP", "program": "our DFT code", "values": {"volume": 28.56, "a": 6.21, "c": 10.261}, "minus_measured": {"volume": -0.17, "a": -0.051, "c": 0.104}, "volume_above_measured_percent": -0.6, "vCPU_hours": 0.75, "longest_run": "Our DFT code, B3LYP relaxation (12 atoms, 48 k-points, 4 steps): 92 s on 16 vCPUs (AMD EPYC)"}, {"method": "HSE06", "program": "our DFT code", "values": {"volume": 28.6, "a": 6.21, "c": 10.277}, "minus_measured": {"volume": -0.13, "a": -0.051, "c": 0.12}, "volume_above_measured_percent": -0.5, "vCPU_hours": 0.98, "longest_run": "Our DFT code, HSE06 relaxation (12 atoms, 48 k-points, 5 steps): 2.4 min on 16 vCPUs (AMD EPYC)"}, {"method": "HSE06", "program": "VASP 6.6.1", "values": {"volume": 28.51, "a": 6.22, "c": 10.211}, "minus_measured": {"volume": -0.22, "a": -0.041, "c": 0.054}, "volume_above_measured_percent": -0.8}, {"method": "HSE06+D3", "program": "our DFT code", "values": {"volume": 26.76, "a": 6.074, "c": 10.052}, "minus_measured": {"volume": -1.97, "a": -0.187, "c": -0.105}, "volume_above_measured_percent": -6.9, "vCPU_hours": 0.78, "longest_run": "Our DFT code, HSE06+D3 relaxation (12 atoms, 48 k-points, 5 steps): 1.7 min on 16 vCPUs (AMD EPYC)"}, {"method": "HSEsol", "program": "our DFT code", "values": {"volume": 28.05, "a": 6.169, "c": 10.212}, "minus_measured": {"volume": -0.68, "a": -0.092, "c": 0.055}, "volume_above_measured_percent": -2.4, "vCPU_hours": 1.4, "longest_run": "Our DFT code, HSEsol relaxation (12 atoms, 48 k-points, 5 steps): 3.9 min on 16 vCPUs (AMD EPYC)"}, {"method": "PBE0", "program": "our DFT code", "values": {"volume": 28.53, "a": 6.209, "c": 10.255}, "minus_measured": {"volume": -0.2, "a": -0.052, "c": 0.098}, "volume_above_measured_percent": -0.7, "vCPU_hours": 0.99, "longest_run": "Our DFT code, PBE0 relaxation (12 atoms, 48 k-points, 4 steps): 2.4 min on 16 vCPUs (AMD EPYC)"}, {"method": "r²SCAN0", "program": "our DFT code", "values": {"volume": 28.53, "a": 6.21, "c": 10.252}, "minus_measured": {"volume": -0.2, "a": -0.051, "c": 0.095}, "volume_above_measured_percent": -0.7, "vCPU_hours": 0.78, "longest_run": "Our DFT code, r²SCAN0 relaxation (12 atoms, 48 k-points, 4 steps): 98 s on 16 vCPUs (AMD EPYC)"}, {"method": "r²SCANh", "program": "our DFT code", "values": {"volume": 28.37, "a": 6.2, "c": 10.228}, "minus_measured": {"volume": -0.36, "a": -0.061, "c": 0.071}, "volume_above_measured_percent": -1.3, "vCPU_hours": 0.79, "longest_run": "Our DFT code, r²SCANh relaxation (12 atoms, 48 k-points, 3 steps): 1.7 min on 16 vCPUs (Intel Xeon)"}]}}